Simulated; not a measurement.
{"formula": "La", "space_group": "P6_3/mmc", "property": "cell", "units": {"volume": "Å³ per atom", "a": "Å", "c": "Å"}, "notes": ["The measured volume is a single paper's, mostly at room temperature, and other papers' can differ from it by 1 or 2%.", "A calculated cell leaves out zero-point and thermal expansion, unless its method names them.", "The starting structure is a measured one from the Crystallography Open Database, with 4 atoms in the primitive cell.", "Each ground state has the lowest of a few collinear magnetic orders, which needn't be the real crystal's.", "A method without structure_from relaxed the crystal itself. Its time sums all of its runs on this crystal, with any search of magnetic orders. A method with structure_from starts from that ground state, whose runs its time leaves out, and so does one with relaxed_again_from, which then relaxes the crystal by its own method. Runs on elements and free atoms, which many crystals share, are mostly left out too. Machines differ, so like runs' times can differ severalfold. K-points are counted before symmetry."], "measured": [{"quantity": "volume", "value": 37.41, "conditions": "at an unlisted temperature", "source": "Wyckoff, Crystal Structures, volume 1, 1963; COD 9008525"}, {"quantity": "a", "value": 3.77, "conditions": "at an unlisted temperature", "source": "Wyckoff, Crystal Structures, volume 1, 1963; COD 9008525"}, {"quantity": "c", "value": 12.159, "conditions": "at an unlisted temperature", "source": "Wyckoff, Crystal Structures, volume 1, 1963; COD 9008525"}], "calculated": {"the local density approximation": [{"method": "LDA", "program": "our DFT code", "values": {"volume": 32.2, "a": 3.595, "c": 11.507}, "minus_measured": {"volume": -5.21, "a": -0.175, "c": -0.652}, "volume_above_measured_percent": -13.9, "magnetic_order": "none", "vCPU_hours": 0.08, "longest_run": "Our DFT code, LDA relaxation (4 atoms, 2,166 k-points, 4 steps): 21 s on 4 vCPUs (AMD EPYC)"}], "GGAs": [{"method": "AM05", "program": "VASP 6.6.1", "values": {"volume": 34.55, "a": 3.681, "c": 11.776}, "minus_measured": {"volume": -2.86, "a": -0.089, "c": -0.383}, "volume_above_measured_percent": -7.7, "magnetic_order": "none"}, {"method": "BLYP", "program": "our DFT code", "values": {"volume": 39.95, "a": 3.859, "c": 12.392}, "minus_measured": {"volume": 2.54, "a": 0.089, "c": 0.233}, "volume_above_measured_percent": 6.8, "magnetic_order": "none", "vCPU_hours": 0.059, "longest_run": "Our DFT code, BLYP relaxation (4 atoms, 1,734 k-points, 4 steps): 24 s on 4 vCPUs (AMD EPYC)"}, {"method": "PBE", "program": "our DFT code", "values": {"volume": 37.11, "a": 3.767, "c": 12.079}, "minus_measured": {"volume": -0.3, "a": -0.003, "c": -0.08}, "volume_above_measured_percent": -0.8, "magnetic_order": "none", "vCPU_hours": 0.053, "longest_run": "Our DFT code, PBE relaxation (4 atoms, 1,800 k-points, 4 steps): 21 s on 4 vCPUs (AMD EPYC)"}, {"method": "PBEsol", "program": "our DFT code", "values": {"volume": 33.94, "a": 3.658, "c": 11.718}, "minus_measured": {"volume": -3.47, "a": -0.112, "c": -0.441}, "volume_above_measured_percent": -9.3, "magnetic_order": "none", "vCPU_hours": 0.089, "longest_run": "Our DFT code, PBEsol relaxation (4 atoms, 1,944 k-points, 4 steps): 20 s on 4 vCPUs (AMD EPYC)"}, {"method": "revPBE", "program": "our DFT code", "values": {"volume": 38.55, "a": 3.813, "c": 12.244}, "minus_measured": {"volume": 1.14, "a": 0.043, "c": 0.085}, "volume_above_measured_percent": 3.0, "magnetic_order": "none", "vCPU_hours": 0.06, "longest_run": "Our DFT code, revPBE relaxation (4 atoms, 1,734 k-points, 4 steps): 22 s on 4 vCPUs (AMD EPYC)"}, {"method": "RPBE", "program": "our DFT code", "values": {"volume": 39.13, "a": 3.832, "c": 12.306}, "minus_measured": {"volume": 1.72, "a": 0.062, "c": 0.147}, "volume_above_measured_percent": 4.6, "magnetic_order": "none", "vCPU_hours": 0.06, "longest_run": "Our DFT code, RPBE relaxation (4 atoms, 1,734 k-points, 4 steps): 22 s on 4 vCPUs (AMD EPYC)"}], "GGAs with dispersion forces": [{"method": "BEEF-vdW", "program": "VASP 6.6.1", "values": {"volume": 37.54, "a": 3.782, "c": 12.121}, "minus_measured": {"volume": 0.13, "a": 0.012, "c": -0.038}, "volume_above_measured_percent": 0.3, "magnetic_order": "none"}, {"method": "optB86b-vdW", "program": "VASP 6.6.1", "values": {"volume": 34.86, "a": 3.692, "c": 11.812}, "minus_measured": {"volume": -2.55, "a": -0.078, "c": -0.347}, "volume_above_measured_percent": -6.8, "magnetic_order": "none"}, {"method": "optB88-vdW", "program": "VASP 6.6.1", "values": {"volume": 35.86, "a": 3.727, "c": 11.924}, "minus_measured": {"volume": -1.55, "a": -0.043, "c": -0.235}, "volume_above_measured_percent": -4.2, "magnetic_order": "none"}, {"method": "PBE+D3", "program": "our DFT code", "values": {"volume": 34.29, "a": 3.67, "c": 11.761}, "minus_measured": {"volume": -3.12, "a": -0.1, "c": -0.398}, "volume_above_measured_percent": -8.3, "magnetic_order": "none", "vCPU_hours": 0.09, "longest_run": "Our DFT code, PBE+D3 relaxation (4 atoms, 1,944 k-points, 4 steps): 20 s on 4 vCPUs (AMD EPYC)"}, {"method": "rev-vdW-DF2", "program": "VASP 6.6.1", "values": {"volume": 35.15, "a": 3.702, "c": 11.847}, "minus_measured": {"volume": -2.26, "a": -0.068, "c": -0.312}, "volume_above_measured_percent": -6.1, "magnetic_order": "none"}, {"method": "revPBE+D3", "program": "our DFT code", "values": {"volume": 33.61, "a": 3.645, "c": 11.681}, "minus_measured": {"volume": -3.8, "a": -0.125, "c": -0.478}, "volume_above_measured_percent": -10.2, "magnetic_order": "none", "vCPU_hours": 0.092, "longest_run": "Our DFT code, revPBE+D3 relaxation (4 atoms, 1,944 k-points, 4 steps): 21 s on 4 vCPUs (AMD EPYC)"}, {"method": "rVV10", "program": "VASP 6.6.1", "values": {"volume": 37.85, "a": 3.791, "c": 12.166}, "minus_measured": {"volume": 0.44, "a": 0.021, "c": 0.007}, "volume_above_measured_percent": 1.2, "magnetic_order": "none"}, {"method": "vdW-DF-cx", "program": "VASP 6.6.1", "values": {"volume": 33.9, "a": 3.659, "c": 11.696}, "minus_measured": {"volume": -3.51, "a": -0.111, "c": -0.463}, "volume_above_measured_percent": -9.4, "magnetic_order": "none"}, {"method": "vdW-DF2", "program": "VASP 6.6.1", "values": {"volume": 40.85, "a": 3.888, "c": 12.482}, "minus_measured": {"volume": 3.44, "a": 0.118, "c": 0.323}, "volume_above_measured_percent": 9.2, "magnetic_order": "none"}, {"method": "vdW-DF3-opt2", "program": "VASP 6.6.1", "values": {"volume": 34.83, "a": 3.691, "c": 11.81}, "minus_measured": {"volume": -2.58, "a": -0.079, "c": -0.349}, "volume_above_measured_percent": -6.9, "magnetic_order": "none"}], "meta-GGAs": [{"method": "LAK", "program": "VASP 6.6.1", "values": {"volume": 42.93, "a": 3.917, "c": 12.924}, "minus_measured": {"volume": 5.52, "a": 0.147, "c": 0.765}, "volume_above_measured_percent": 14.7, "magnetic_order": "antiferromagnetic"}, {"method": "MS2", "program": "VASP 6.6.1", "values": {"volume": 35.69, "a": 3.722, "c": 11.895}, "minus_measured": {"volume": -1.72, "a": -0.048, "c": -0.264}, "volume_above_measured_percent": -4.6, "magnetic_order": "none"}, {"method": "revTPSS", "program": "VASP 6.6.1", "values": {"volume": 35.37, "a": 3.71, "c": 11.872}, "minus_measured": {"volume": -2.04, "a": -0.06, "c": -0.287}, "volume_above_measured_percent": -5.5, "magnetic_order": "none"}, {"method": "r²SCAN", "program": "our DFT code", "values": {"volume": 37.26, "a": 3.781, "c": 12.035}, "minus_measured": {"volume": -0.15, "a": 0.011, "c": -0.124}, "volume_above_measured_percent": -0.4, "magnetic_order": "none", "vCPU_hours": 0.11, "longest_run": "Our DFT code, r²SCAN single point (4 atoms, 243 k-points, spin-polarised, light settings): 23 s on 4 vCPUs (Intel Xeon)"}, {"method": "r²SCAN", "program": "VASP 6.6.1", "values": {"volume": 37.36, "a": 3.787, "c": 12.035}, "minus_measured": {"volume": -0.05, "a": 0.017, "c": -0.124}, "volume_above_measured_percent": -0.1, "magnetic_order": "none"}, {"method": "r²SCAN+D3", "program": "our DFT code", "values": {"volume": 35.84, "a": 3.734, "c": 11.875}, "minus_measured": {"volume": -1.57, "a": -0.036, "c": -0.284}, "volume_above_measured_percent": -4.2, "magnetic_order": "none", "vCPU_hours": 0.38, "longest_run": "Our DFT code, r²SCAN+D3 single point (8 atoms, 150 k-points, spin-polarised, light settings): 54 s on 4 vCPUs (AMD EPYC)"}, {"method": "r²SCAN+D4", "program": "our DFT code", "values": {"volume": 36.69, "a": 3.762, "c": 11.971}, "minus_measured": {"volume": -0.72, "a": -0.008, "c": -0.188}, "volume_above_measured_percent": -1.9, "magnetic_order": "none", "vCPU_hours": 0.23, "longest_run": "Our DFT code, r²SCAN+D4 single point (8 atoms, 150 k-points, spin-polarised, light settings): 54 s on 4 vCPUs (AMD EPYC)"}, {"method": "r²SCAN+rVV10", "program": "our DFT code", "values": {"volume": 36.01, "a": 3.739, "c": 11.895}, "minus_measured": {"volume": -1.4, "a": -0.031, "c": -0.264}, "volume_above_measured_percent": -3.8, "magnetic_order": "none", "vCPU_hours": 0.34, "longest_run": "Our DFT code, r²SCAN+rVV10 relaxation (4 atoms, 400 k-points, 7 steps): 33 s on 4 vCPUs (AMD EPYC)"}, {"method": "SCAN", "program": "VASP 6.6.1", "values": {"volume": 37.14, "a": 3.779, "c": 12.014}, "minus_measured": {"volume": -0.27, "a": 0.009, "c": -0.145}, "volume_above_measured_percent": -0.7, "magnetic_order": "none"}], "hybrid functionals": [{"method": "B3LYP", "program": "our DFT code", "values": {"volume": 40.65, "a": 3.877, "c": 12.492}, "minus_measured": {"volume": 3.24, "a": 0.107, "c": 0.333}, "volume_above_measured_percent": 8.6, "magnetic_order": "none", "vCPU_hours": 0.64, "longest_run": "Our DFT code, B3LYP relaxation (4 atoms, 192 k-points, 5 steps): 2.0 min on 16 vCPUs (Intel Xeon)"}, {"method": "HSE06", "program": "our DFT code", "values": {"volume": 38.65, "a": 3.814, "c": 12.269}, "minus_measured": {"volume": 1.24, "a": 0.044, "c": 0.11}, "volume_above_measured_percent": 3.3, "magnetic_order": "none", "vCPU_hours": 0.46, "longest_run": "Our DFT code, HSE06 relaxation (4 atoms, 192 k-points, 4 steps): 79 s on 16 vCPUs (AMD EPYC)"}, {"method": "HSE06+D3", "program": "our DFT code", "values": {"volume": 33.78, "a": 3.662, "c": 11.636}, "minus_measured": {"volume": -3.63, "a": -0.108, "c": -0.523}, "volume_above_measured_percent": -9.7, "magnetic_order": "none", "vCPU_hours": 0.77, "longest_run": "Our DFT code, HSE06+D3 relaxation (4 atoms, 243 k-points, 4 steps): 96 s on 16 vCPUs (AMD EPYC)"}, {"method": "HSEsol", "program": "our DFT code", "values": {"volume": 36.52, "a": 3.741, "c": 12.051}, "minus_measured": {"volume": -0.89, "a": -0.029, "c": -0.108}, "volume_above_measured_percent": -2.4, "magnetic_order": "none", "vCPU_hours": 0.44, "longest_run": "Our DFT code, HSEsol relaxation (4 atoms, 192 k-points, 4 steps): 77 s on 16 vCPUs (AMD EPYC)"}, {"method": "PBE0", "program": "our DFT code", "values": {"volume": 39.07, "a": 3.83, "c": 12.306}, "minus_measured": {"volume": 1.66, "a": 0.06, "c": 0.147}, "volume_above_measured_percent": 4.4, "magnetic_order": "none", "vCPU_hours": 0.96, "longest_run": "Our DFT code, PBE0 relaxation (4 atoms, 192 k-points, 5 steps): 3.2 min on 16 vCPUs (Intel Xeon)"}, {"method": "r²SCAN0", "program": "our DFT code", "values": {"volume": 39.5, "a": 3.846, "c": 12.338}, "minus_measured": {"volume": 2.09, "a": 0.076, "c": 0.179}, "volume_above_measured_percent": 5.6, "magnetic_order": "none", "vCPU_hours": 0.58, "longest_run": "Our DFT code, r²SCAN0 relaxation (4 atoms, 192 k-points, 5 steps): 1.8 min on 16 vCPUs (AMD EPYC)"}, {"method": "r²SCANh", "program": "our DFT code", "values": {"volume": 38.14, "a": 3.8, "c": 12.197}, "minus_measured": {"volume": 0.73, "a": 0.03, "c": 0.038}, "volume_above_measured_percent": 1.9, "magnetic_order": "none", "vCPU_hours": 0.6, "longest_run": "Our DFT code, r²SCANh relaxation (4 atoms, 192 k-points, 4 steps): 1.8 min on 16 vCPUs (Intel Xeon)"}]}, "without_a_value": [{"methods": ["OFR2 in VASP"], "why": "Our set-up doesn't run it."}, {"methods": ["AFQMC on the volume, on r²SCAN in our DFT code"], "why": "Our set-up doesn't run it: AFQMC isn't set up for La, for want of an atomic dataset with which its Hartree–Fock and RPA parts are known to be sound."}]}